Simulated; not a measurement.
{"formula": "Eu", "space_group": "Im-3m", "property": "cell", "units": {"volume": "Å³ per atom", "a": "Å"}, "notes": ["The measured volume is a single paper's, mostly at room temperature, and other papers' can differ from it by 1 or 2%.", "A calculated cell leaves out zero-point and thermal expansion, unless its method names them.", "The starting structure is a measured one from the Crystallography Open Database, with 1 atom in the primitive cell.", "Each ground state has the lowest of a few collinear magnetic orders, which needn't be the real crystal's.", "A method without structure_from relaxed the crystal itself. Its time sums all of its runs on this crystal, with any search of magnetic orders. A method with structure_from starts from that ground state, whose runs its time leaves out, and so does one with relaxed_again_from, which then relaxes the crystal by its own method. Runs on elements and free atoms, which many crystals share, are mostly left out too. Machines differ, so like runs' times can differ severalfold. K-points are counted before symmetry."], "notes_on_several_methods": [{"methods": ["r²SCAN", "r²SCAN+D3", "r²SCAN+D4", "r²SCAN+rVV10"], "note": "r²SCAN puts Eu's filled 4f levels too high, which narrows the gap of a compound of divalent Eu or closes it, and its volume can be 5% too small. It also binds trivalent Eu too weakly, by about 0.6 eV for each Eu atom beyond its usual error, in our test against measurement."}], "measured": [{"quantity": "volume", "value": 47.13, "conditions": "at 5 K", "source": "Wyckoff, Crystal Structures, volume 1, 1963; COD 9008534"}, {"quantity": "a", "value": 4.551, "conditions": "at 5 K", "source": "Wyckoff, Crystal Structures, volume 1, 1963; COD 9008534"}], "calculated": {"the local density approximation": [{"method": "LDA", "program": "our DFT code", "values": {"volume": 34.66, "a": 4.108}, "minus_measured": {"volume": -12.47, "a": -0.443}, "volume_above_measured_percent": -26.5, "magnetic_order": "antiferromagnetic", "vCPU_hours": 1.1, "longest_run": "Our DFT code, LDA relaxation (4 atoms, 2,000 k-points, spin-polarised, 6 steps): 77 s on 16 vCPUs (AMD EPYC)"}], "GGAs": [{"method": "AM05", "program": "VASP 6.6.1", "values": {"volume": 38.85, "a": 4.267}, "minus_measured": {"volume": -8.28, "a": -0.284}, "volume_above_measured_percent": -17.6, "magnetic_order": "antiferromagnetic"}, {"method": "BLYP", "program": "our DFT code", "values": {"volume": 44.3, "a": 4.458}, "minus_measured": {"volume": -2.83, "a": -0.093}, "volume_above_measured_percent": -6.0, "magnetic_order": "antiferromagnetic", "vCPU_hours": 1.7, "longest_run": "Our DFT code, BLYP relaxation (4 atoms, 2,000 k-points, spin-polarised, 9 steps): 4.0 min on 16 vCPUs (Intel Xeon)"}, {"method": "PBE", "program": "our DFT code", "values": {"volume": 42.13, "a": 4.384}, "minus_measured": {"volume": -5.0, "a": -0.167}, "volume_above_measured_percent": -10.6, "magnetic_order": "antiferromagnetic", "vCPU_hours": 1.1, "longest_run": "Our DFT code, PBE relaxation (4 atoms, 2,000 k-points, spin-polarised, 4 steps): 1.9 min on 16 vCPUs (Intel Xeon)"}, {"method": "PBEsol", "program": "our DFT code", "notes": ["PBEsol puts Eu's filled 4f levels too high, which narrows the gap of a compound of divalent Eu or closes it, and its volume can be 10% too small."], "values": {"volume": 38.05, "a": 4.238}, "minus_measured": {"volume": -9.08, "a": -0.313}, "volume_above_measured_percent": -19.3, "magnetic_order": "antiferromagnetic", "vCPU_hours": 1.3, "longest_run": "Our DFT code, PBEsol relaxation (4 atoms, 300 k-points, spin-polarised, 10 steps): 2.5 min on 4 vCPUs (Intel Xeon)"}, {"method": "revPBE", "program": "our DFT code", "values": {"volume": 45.09, "a": 4.484}, "minus_measured": {"volume": -2.04, "a": -0.067}, "volume_above_measured_percent": -4.3, "magnetic_order": "antiferromagnetic", "vCPU_hours": 1.1, "longest_run": "Our DFT code, revPBE relaxation (4 atoms, 252 k-points, spin-polarised, 12 steps): 96 s on 4 vCPUs (AMD EPYC)"}, {"method": "RPBE", "program": "our DFT code", "values": {"volume": 45.77}, "minus_measured": {"volume": -1.36}, "volume_above_measured_percent": -2.9, "magnetic_order": "antiferromagnetic", "vCPU_hours": 1.5, "longest_run": "Our DFT code, RPBE relaxation (4 atoms, 192 k-points, spin-polarised, 27 steps): 3.7 min on 4 vCPUs (Intel Xeon)", "notes_on_the_results": {"notes": ["Its relaxed structure has space group P4/nmm."]}}], "GGAs with dispersion forces": [{"method": "BEEF-vdW", "program": "VASP 6.6.1", "values": {"volume": 45.05}, "minus_measured": {"volume": -2.08}, "volume_above_measured_percent": -4.4, "magnetic_order": "antiferromagnetic"}, {"method": "optB86b-vdW", "program": "VASP 6.6.1", "values": {"volume": 38.71, "a": 4.262}, "minus_measured": {"volume": -8.42, "a": -0.289}, "volume_above_measured_percent": -17.9, "magnetic_order": "antiferromagnetic"}, {"method": "optB88-vdW", "program": "VASP 6.6.1", "values": {"volume": 39.24, "a": 4.282}, "minus_measured": {"volume": -7.89, "a": -0.269}, "volume_above_measured_percent": -16.7, "magnetic_order": "antiferromagnetic"}, {"method": "PBE+D3", "program": "our DFT code", "values": {"volume": 38.95, "a": 4.271}, "minus_measured": {"volume": -8.18, "a": -0.28}, "volume_above_measured_percent": -17.4, "magnetic_order": "antiferromagnetic", "vCPU_hours": 0.99, "longest_run": "Our DFT code, PBE+D3 relaxation (2 atoms, 1,152 k-points, spin-polarised, 9 steps): 98 s on 4 vCPUs (AMD EPYC)"}, {"method": "rev-vdW-DF2", "program": "VASP 6.6.1", "values": {"volume": 39.06, "a": 4.275}, "minus_measured": {"volume": -8.07, "a": -0.276}, "volume_above_measured_percent": -17.1, "magnetic_order": "antiferromagnetic"}, {"method": "revPBE+D3", "program": "our DFT code", "values": {"volume": 39.29, "a": 4.283}, "minus_measured": {"volume": -7.84, "a": -0.268}, "volume_above_measured_percent": -16.6, "magnetic_order": "antiferromagnetic", "vCPU_hours": 1.3, "longest_run": "Our DFT code, revPBE+D3 relaxation (4 atoms, 300 k-points, spin-polarised, 9 steps): 4.3 min on 4 vCPUs (Intel Xeon)"}, {"method": "rVV10", "program": "VASP 6.6.1", "values": {"volume": 39.0, "a": 4.273}, "minus_measured": {"volume": -8.13, "a": -0.278}, "volume_above_measured_percent": -17.2, "magnetic_order": "antiferromagnetic"}, {"method": "vdW-DF-cx", "program": "VASP 6.6.1", "values": {"volume": 37.89, "a": 4.232}, "minus_measured": {"volume": -9.24, "a": -0.319}, "volume_above_measured_percent": -19.6, "magnetic_order": "antiferromagnetic"}, {"method": "vdW-DF2", "program": "VASP 6.6.1", "values": {"volume": 43.44, "a": 4.429}, "minus_measured": {"volume": -3.69, "a": -0.122}, "volume_above_measured_percent": -7.8, "magnetic_order": "antiferromagnetic"}, {"method": "vdW-DF3-opt2", "program": "VASP 6.6.1", "values": {"volume": 38.65, "a": 4.26}, "minus_measured": {"volume": -8.48, "a": -0.291}, "volume_above_measured_percent": -18.0, "magnetic_order": "antiferromagnetic"}], "meta-GGAs": [{"method": "LAK", "program": "VASP 6.6.1", "values": {"volume": 44.85, "a": 4.476}, "minus_measured": {"volume": -2.28, "a": -0.075}, "volume_above_measured_percent": -4.8, "magnetic_order": "ferromagnetic, undecided"}, {"method": "r²SCAN", "program": "our DFT code", "values": {"volume": 43.26}, "minus_measured": {"volume": -3.87}, "volume_above_measured_percent": -8.2, "magnetic_order": "antiferromagnetic", "vCPU_hours": 1.7, "longest_run": "Our DFT code, r²SCAN relaxation (4 atoms, 1,440 k-points, spin-polarised, 6 steps): 79 s on 16 vCPUs (AMD EPYC)"}, {"method": "r²SCAN", "program": "VASP 6.6.1", "values": {"volume": 42.56}, "minus_measured": {"volume": -4.57}, "volume_above_measured_percent": -9.7, "magnetic_order": "antiferromagnetic"}, {"method": "r²SCAN+D3", "program": "our DFT code", "values": {"volume": 41.85}, "minus_measured": {"volume": -5.28}, "volume_above_measured_percent": -11.2, "magnetic_order": "antiferromagnetic", "vCPU_hours": 2.3, "longest_run": "Our DFT code, r²SCAN+D3 relaxation (2 atoms, 2,916 k-points, spin-polarised, 4 steps): 2.1 min on 16 vCPUs (AMD EPYC)"}, {"method": "r²SCAN+D4", "program": "our DFT code", "values": {"volume": 42.69}, "minus_measured": {"volume": -4.44}, "volume_above_measured_percent": -9.4, "magnetic_order": "antiferromagnetic", "vCPU_hours": 1.8, "longest_run": "Our DFT code, r²SCAN+D4 relaxation (4 atoms, 1,440 k-points, spin-polarised, 6 steps): 2.1 min on 16 vCPUs (AMD EPYC)"}, {"method": "r²SCAN+rVV10", "program": "our DFT code", "values": {"volume": 41.71}, "minus_measured": {"volume": -5.42}, "volume_above_measured_percent": -11.5, "magnetic_order": "antiferromagnetic", "vCPU_hours": 2.4, "longest_run": "Our DFT code, r²SCAN+rVV10 relaxation (4 atoms, 1,440 k-points, spin-polarised, 7 steps): 4.0 min on 16 vCPUs (Intel Xeon)"}], "hybrid functionals": [{"method": "B3LYP", "program": "our DFT code", "values": {"volume": 50.16}, "minus_measured": {"volume": 3.03}, "volume_above_measured_percent": 6.4, "magnetic_order": "antiferromagnetic", "vCPU_hours": 49, "longest_run": "Our DFT code, B3LYP relaxation (4 atoms, 432 k-points, spin-polarised, 14 steps): 66 min on 32 vCPUs (AMD EPYC)"}, {"method": "HSE06", "program": "our DFT code", "values": {"volume": 49.74}, "minus_measured": {"volume": 2.61}, "volume_above_measured_percent": 5.5, "magnetic_order": "antiferromagnetic", "vCPU_hours": 33, "longest_run": "Our DFT code, HSE06 relaxation (4 atoms, 432 k-points, spin-polarised, 8 steps): 44 min on 32 vCPUs (AMD EPYC)"}, {"method": "HSE06+D3", "program": "our DFT code", "values": {"volume": 44.6}, "minus_measured": {"volume": -2.53}, "volume_above_measured_percent": -5.4, "magnetic_order": "antiferromagnetic", "vCPU_hours": 27, "longest_run": "Our DFT code, HSE06+D3 relaxation (4 atoms, 432 k-points, spin-polarised, 8 steps): 62 min on 16 vCPUs (AMD EPYC)"}, {"method": "HSEsol", "program": "our DFT code", "values": {"volume": 46.82}, "minus_measured": {"volume": -0.31}, "volume_above_measured_percent": -0.7, "magnetic_order": "antiferromagnetic", "vCPU_hours": 28, "longest_run": "Our DFT code, HSEsol relaxation (4 atoms, 432 k-points, spin-polarised, 7 steps): 33 min on 32 vCPUs (AMD EPYC)"}, {"method": "PBE0", "program": "our DFT code", "values": {"volume": 49.46}, "minus_measured": {"volume": 2.33}, "volume_above_measured_percent": 4.9, "magnetic_order": "antiferromagnetic", "vCPU_hours": 55, "longest_run": "Our DFT code, PBE0 relaxation (4 atoms, 432 k-points, spin-polarised, 10 steps): 77 min on 32 vCPUs (Intel Xeon)"}, {"method": "r²SCAN0", "program": "our DFT code", "values": {"volume": 49.09}, "minus_measured": {"volume": 1.96}, "volume_above_measured_percent": 4.2, "magnetic_order": "antiferromagnetic", "vCPU_hours": 26, "longest_run": "Our DFT code, r²SCAN0 relaxation (4 atoms, 432 k-points, spin-polarised, 8 steps): 33 min on 32 vCPUs (AMD EPYC)"}, {"method": "r²SCANh", "program": "our DFT code", "values": {"volume": 46.09}, "minus_measured": {"volume": -1.04}, "volume_above_measured_percent": -2.2, "magnetic_order": "antiferromagnetic", "vCPU_hours": 16, "longest_run": "Our DFT code, r²SCANh relaxation (4 atoms, 432 k-points, spin-polarised, 5 steps): 16 min on 32 vCPUs (AMD EPYC)"}]}, "without_a_value": [{"methods": ["SCAN in VASP"], "why": "Our set-up doesn't run it."}, {"methods": ["revTPSS in VASP"], "why": "Our set-up doesn't run it."}, {"methods": ["MS2 in VASP"], "why": "Our set-up doesn't run it."}, {"methods": ["OFR2 in VASP"], "why": "Our set-up doesn't run it."}], "notes_on_the_results": {"notes_on_several_methods": [{"methods": ["BEEF-vdW", "r²SCAN", "r²SCAN+D3", "r²SCAN+D4", "r²SCAN+rVV10", "B3LYP", "HSE06", "HSE06+D3", "HSEsol", "PBE0", "r²SCAN0", "r²SCANh"], "note": "Its relaxed structure has space group Cmme."}]}}